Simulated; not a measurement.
{"formula": "USi3", "space_group": "Pm-3m", "property": "Sommerfeld coefficient", "units": {"Sommerfeld coefficient": "mJ/(mol K²)"}, "notes": ["A measured coefficient includes the enhancement of the electrons' mass by phonons and by spin fluctuations.", "The measured volume is a single paper's, mostly at room temperature, and other papers' can differ from it by 1 or 2%.", "A value from a ground state's bands leaves out spin–orbit coupling.", "The starting structure is a measured one from the Crystallography Open Database, with 4 atoms in the primitive cell.", "Each ground state has the lowest of a few collinear magnetic orders, which needn't be the real crystal's.", "A method without structure_from relaxed the crystal itself. Its time sums all of its runs on this crystal, with any search of magnetic orders. A method with structure_from starts from that ground state, whose runs its time leaves out, and so does one with relaxed_again_from, which then relaxes the crystal by its own method. Runs on elements and free atoms, which many crystals share, are mostly left out too. Machines differ, so like runs' times can differ severalfold. K-points are counted before symmetry."], "notes_on_several_methods": [{"methods": ["LDA's bands alone, averaged over about 0.1 eV", "AM05's bands alone, averaged over about 0.1 eV", "BLYP's bands alone, averaged over about 0.1 eV", "PBE's bands alone, averaged over about 0.1 eV", "PBEsol's bands alone, averaged over about 0.1 eV", "revPBE's bands alone, averaged over about 0.1 eV", "RPBE's bands alone, averaged over about 0.1 eV", "BEEF-vdW's bands alone, averaged over about 0.1 eV", "optB86b-vdW's bands alone, averaged over about 0.1 eV", "optB88-vdW's bands alone, averaged over about 0.1 eV", "PBE+D3's bands alone, averaged over about 0.1 eV", "rev-vdW-DF2's bands alone, averaged over about 0.1 eV", "revPBE+D3's bands alone, averaged over about 0.1 eV", "rVV10's bands alone, averaged over about 0.1 eV", "vdW-DF-cx's bands alone, averaged over about 0.1 eV", "vdW-DF2's bands alone, averaged over about 0.1 eV", "vdW-DF3-opt2's bands alone, averaged over about 0.1 eV", "LAK's bands alone, averaged over about 0.1 eV", "MS2's bands alone, averaged over about 0.1 eV", "OFR2's bands alone, averaged over about 0.1 eV", "revTPSS's bands alone, averaged over about 0.1 eV", "r²SCAN's bands alone, averaged over about 0.1 eV in VASP 6.6.1", "r²SCAN+D3's bands alone, averaged over about 0.1 eV", "r²SCAN+D4's bands alone, averaged over about 0.1 eV", "r²SCAN-L's bands alone, averaged over about 0.1 eV", "SCAN's bands alone, averaged over about 0.1 eV"], "note": "Spin–orbit coupling, which is left out, splits the 5f bands of uranium, and DFT can miss strong correlation in them, so the real states at the Fermi level may be quite different."}], "measured": [{"quantity": "Sommerfeld coefficient", "value": 14, "source": "quoted by Fujimori et al., arXiv:1709.06235, 2017"}], "calculated": {"the local density approximation": [{"method": "LDA's bands alone, averaged over about 0.1 eV", "program": "our DFT code", "values": {"Sommerfeld coefficient": 7.2}, "minus_measured": {"Sommerfeld coefficient": -6.8}, "volume_above_measured_percent": -5.1, "magnetic_order": "none", "vCPU_hours": 0.074, "longest_run": "Our DFT code, LDA relaxation (4 atoms, 3,456 k-points, 4 steps): 15 s on 4 vCPUs (Intel Xeon)"}], "GGAs": [{"method": "AM05's bands alone, averaged over about 0.1 eV", "program": "VASP 6.6.1", "values": {"Sommerfeld coefficient": 7.41}, "minus_measured": {"Sommerfeld coefficient": -6.59}, "volume_above_measured_percent": -4.9, "magnetic_order": "none"}, {"method": "BLYP's bands alone, averaged over about 0.1 eV", "program": "our DFT code", "values": {"Sommerfeld coefficient": 8.36}, "minus_measured": {"Sommerfeld coefficient": -5.64}, "volume_above_measured_percent": 7.0, "magnetic_order": "none", "vCPU_hours": 0.079, "longest_run": "Our DFT code, BLYP relaxation (4 atoms, 3,456 k-points, 4 steps): 17 s on 4 vCPUs (Intel Xeon)"}, {"method": "PBE's bands alone, averaged over about 0.1 eV", "program": "VASP 6.6.1", "values": {"Sommerfeld coefficient": 7.76}, "minus_measured": {"Sommerfeld coefficient": -6.24}, "volume_above_measured_percent": -1.0, "magnetic_order": "none"}, {"method": "PBE's bands alone, averaged over about 0.1 eV", "program": "our DFT code", "values": {"Sommerfeld coefficient": 7.62}, "minus_measured": {"Sommerfeld coefficient": -6.38}, "volume_above_measured_percent": -0.8, "magnetic_order": "none", "vCPU_hours": 0.072, "longest_run": "Our DFT code, PBE relaxation (4 atoms, 3,456 k-points, 4 steps): 15 s on 4 vCPUs (Intel Xeon)"}, {"method": "PBEsol's bands alone, averaged over about 0.1 eV", "program": "our DFT code", "values": {"Sommerfeld coefficient": 7.27}, "minus_measured": {"Sommerfeld coefficient": -6.73}, "volume_above_measured_percent": -3.8, "magnetic_order": "none", "vCPU_hours": 0.078, "longest_run": "Our DFT code, PBEsol relaxation (4 atoms, 3,456 k-points, 4 steps): 15 s on 4 vCPUs (Intel Xeon)"}, {"method": "PBEsol's bands alone, averaged over about 0.1 eV", "program": "VASP 6.6.1", "values": {"Sommerfeld coefficient": 7.5}, "minus_measured": {"Sommerfeld coefficient": -6.5}, "volume_above_measured_percent": -3.8, "magnetic_order": "none"}, {"method": "revPBE's bands alone, averaged over about 0.1 eV", "program": "our DFT code", "values": {"Sommerfeld coefficient": 7.72}, "minus_measured": {"Sommerfeld coefficient": -6.28}, "volume_above_measured_percent": 0.2, "magnetic_order": "none", "vCPU_hours": 0.072, "longest_run": "Our DFT code, revPBE relaxation (4 atoms, 3,456 k-points, 4 steps): 14 s on 4 vCPUs (Intel Xeon)"}, {"method": "RPBE's bands alone, averaged over about 0.1 eV", "program": "our DFT code", "values": {"Sommerfeld coefficient": 7.76}, "minus_measured": {"Sommerfeld coefficient": -6.24}, "volume_above_measured_percent": 0.6, "magnetic_order": "none", "vCPU_hours": 0.078, "longest_run": "Our DFT code, RPBE relaxation (4 atoms, 3,456 k-points, 4 steps): 15 s on 4 vCPUs (Intel Xeon)"}], "GGAs with dispersion forces": [{"method": "BEEF-vdW's bands alone, averaged over about 0.1 eV", "program": "VASP 6.6.1", "values": {"Sommerfeld coefficient": 7.92}, "minus_measured": {"Sommerfeld coefficient": -6.08}, "volume_above_measured_percent": -1.0, "magnetic_order": "none"}, {"method": "optB86b-vdW's bands alone, averaged over about 0.1 eV", "program": "VASP 6.6.1", "values": {"Sommerfeld coefficient": 7.74}, "minus_measured": {"Sommerfeld coefficient": -6.26}, "volume_above_measured_percent": -1.0, "magnetic_order": "none"}, {"method": "optB88-vdW's bands alone, averaged over about 0.1 eV", "program": "VASP 6.6.1", "values": {"Sommerfeld coefficient": 7.92}, "minus_measured": {"Sommerfeld coefficient": -6.08}, "volume_above_measured_percent": 1.7, "magnetic_order": "none"}, {"method": "PBE+D3's bands alone, averaged over about 0.1 eV", "program": "our DFT code", "values": {"Sommerfeld coefficient": 7.16}, "minus_measured": {"Sommerfeld coefficient": -6.84}, "volume_above_measured_percent": -4.6, "magnetic_order": "none", "vCPU_hours": 0.092, "longest_run": "Our DFT code, PBE+D3 single point (8 atoms, 432 k-points, spin-polarised, light settings): 19 s on 4 vCPUs (Intel Xeon)"}, {"method": "rev-vdW-DF2's bands alone, averaged over about 0.1 eV", "program": "VASP 6.6.1", "values": {"Sommerfeld coefficient": 7.86}, "minus_measured": {"Sommerfeld coefficient": -6.14}, "volume_above_measured_percent": -0.9, "magnetic_order": "none"}, {"method": "revPBE+D3's bands alone, averaged over about 0.1 eV", "program": "our DFT code", "values": {"Sommerfeld coefficient": 6.89}, "minus_measured": {"Sommerfeld coefficient": -7.11}, "volume_above_measured_percent": -6.9, "magnetic_order": "none", "vCPU_hours": 0.073, "longest_run": "Our DFT code, revPBE+D3 single point (8 atoms, 432 k-points, spin-polarised, light settings): 14 s on 4 vCPUs (Intel Xeon)"}, {"method": "rVV10's bands alone, averaged over about 0.1 eV", "program": "VASP 6.6.1", "values": {"Sommerfeld coefficient": 7.93}, "minus_measured": {"Sommerfeld coefficient": -6.07}, "volume_above_measured_percent": 1.7, "magnetic_order": "none"}, {"method": "vdW-DF-cx's bands alone, averaged over about 0.1 eV", "program": "VASP 6.6.1", "values": {"Sommerfeld coefficient": 7.63}, "minus_measured": {"Sommerfeld coefficient": -6.37}, "volume_above_measured_percent": -2.3, "magnetic_order": "none"}, {"method": "vdW-DF2's bands alone, averaged over about 0.1 eV", "program": "VASP 6.6.1", "values": {"Sommerfeld coefficient": 7.89}, "minus_measured": {"Sommerfeld coefficient": -6.11}, "volume_above_measured_percent": 9.8, "magnetic_order": "none"}, {"method": "vdW-DF3-opt2's bands alone, averaged over about 0.1 eV", "program": "VASP 6.6.1", "values": {"Sommerfeld coefficient": 7.73}, "minus_measured": {"Sommerfeld coefficient": -6.27}, "volume_above_measured_percent": -1.2, "magnetic_order": "none"}], "meta-GGAs": [{"method": "LAK's bands alone, averaged over about 0.1 eV", "program": "VASP 6.6.1", "qualified_as": {"Sommerfeld coefficient": "in its own antiferromagnetic order"}, "values": {"Sommerfeld coefficient": 4.31}, "minus_measured": {"Sommerfeld coefficient": -9.69}, "volume_above_measured_percent": 0.9, "magnetic_order": "antiferromagnetic"}, {"method": "OFR2's bands alone, averaged over about 0.1 eV", "program": "VASP 6.6.1", "values": {"Sommerfeld coefficient": 7.16}, "minus_measured": {"Sommerfeld coefficient": -6.84}, "volume_above_measured_percent": -3.0, "magnetic_order": "none"}, {"method": "revTPSS's bands alone, averaged over about 0.1 eV", "program": "VASP 6.6.1", "values": {"Sommerfeld coefficient": 7.25}, "minus_measured": {"Sommerfeld coefficient": -6.75}, "volume_above_measured_percent": -4.4, "magnetic_order": "none"}, {"method": "r²SCAN's bands alone, averaged over about 0.1 eV", "program": "our DFT code", "qualified_as": {"Sommerfeld coefficient": "in its own antiferromagnetic order"}, "notes": ["DFT can miss strong correlation in the 5f bands of uranium, so the real states at the Fermi level may be quite different."], "values": {"Sommerfeld coefficient": 4.29}, "minus_measured": {"Sommerfeld coefficient": -9.71}, "volume_above_measured_percent": -0.8, "magnetic_order": "antiferromagnetic", "vCPU_hours": 0.56, "longest_run": "Our DFT code, r²SCAN single point (8 atoms, 648 k-points, spin-polarised): 39 s on 4 vCPUs (AMD EPYC)"}, {"method": "r²SCAN+D3's bands alone, averaged over about 0.1 eV", "program": "our DFT code", "qualified_as": {"Sommerfeld coefficient": "in its own antiferromagnetic order"}, "values": {"Sommerfeld coefficient": 4.43}, "minus_measured": {"Sommerfeld coefficient": -9.57}, "volume_above_measured_percent": -2.7, "magnetic_order": "antiferromagnetic", "vCPU_hours": 0.82, "longest_run": "Our DFT code, r²SCAN+D3 relaxation (8 atoms, 1,728 k-points, spin-polarised, 4 steps): 44 s on 16 vCPUs (AMD EPYC)"}, {"method": "r²SCAN+D4's bands alone, averaged over about 0.1 eV", "program": "our DFT code", "qualified_as": {"Sommerfeld coefficient": "in its own antiferromagnetic order"}, "values": {"Sommerfeld coefficient": 4.35}, "minus_measured": {"Sommerfeld coefficient": -9.65}, "volume_above_measured_percent": -2.1, "magnetic_order": "antiferromagnetic", "vCPU_hours": 0.74, "longest_run": "Our DFT code, r²SCAN+D4 single point (8 atoms, 432 k-points, spin-polarised, light settings): 43 s on 4 vCPUs (Intel Xeon)"}, {"method": "r²SCAN+rVV10's bands alone, averaged over about 0.1 eV", "program": "our DFT code", "qualified_as": {"Sommerfeld coefficient": "in its own antiferromagnetic order"}, "notes": ["DFT can miss strong correlation in the 5f bands of uranium, so the real states at the Fermi level may be quite different."], "values": {"Sommerfeld coefficient": 4.32}, "minus_measured": {"Sommerfeld coefficient": -9.68}, "volume_above_measured_percent": -1.6, "magnetic_order": "antiferromagnetic", "vCPU_hours": 0.96, "longest_run": "Our DFT code, r²SCAN+rVV10 single point (8 atoms, 432 k-points, spin-polarised, light settings): 60 s on 4 vCPUs (Intel Xeon)"}, {"method": "r²SCAN-L's bands alone, averaged over about 0.1 eV", "program": "VASP 6.6.1", "values": {"Sommerfeld coefficient": 7.07}, "minus_measured": {"Sommerfeld coefficient": -6.93}, "volume_above_measured_percent": -0.6, "magnetic_order": "none"}]}, "without_a_value": [{"methods": ["r²SCAN in ABINIT"], "why": "Our set-up doesn't run it."}]}